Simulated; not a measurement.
{"formula": "Co2VGa", "space_group": "Fm-3m", "property": "magnetic order and moments", "units": {"net spin moment": "μB per formula unit"}, "notes": ["A real order can be non-collinear, or repeat over a longer distance than any of the few arrangements that are calculated.", "A measured moment includes the orbital part, which a calculation without spin–orbit coupling leaves out.", "The measured volume is a single paper's, mostly at room temperature, and other papers' can differ from it by 1 or 2%.", "A ground state's magnetic order is among collinear orders.", "A ground state's net spin moment is of the spins alone.", "A hybrid's magnetic order is among a few collinear orders from r²SCAN's search.", "The starting structure is a measured one from the Crystallography Open Database, with 4 atoms in the primitive cell.", "Each ground state has the lowest of a few collinear magnetic orders, which needn't be the real crystal's.", "A method without structure_from relaxed the crystal itself. Its time sums all of its runs on this crystal, with any search of magnetic orders. A method with structure_from starts from that ground state, whose runs its time leaves out, and so does one with relaxed_again_from, which then relaxes the crystal by its own method. Runs on elements and free atoms, which many crystals share, are mostly left out too. Machines differ, so like runs' times can differ severalfold. K-points are counted before symmetry."], "measured": [{"quantity": "magnetic order", "value": "ferromagnetic", "conditions": "at 2 K, by magnetometry, on a single crystal", "source": "Manna et al., arXiv:1712.10174, 2017"}, {"quantity": "net moment", "value": 2, "conditions": "at 2 K, by magnetometry, on a single crystal", "source": "Manna et al., arXiv:1712.10174, 2017"}], "calculated": {"the local density approximation": [{"method": "LDA", "program": "our DFT code", "values": {"magnetic order": "ferromagnetic", "net spin moment": 1.94}, "minus_measured": {"net spin moment": -0.06}, "volume_above_measured_percent": -8.0, "vCPU_hours": 0.48, "longest_run": "Our DFT code, LDA relaxation (8 atoms, 400 k-points, spin-polarised, 7 steps): 2.1 min on 4 vCPUs (Intel Xeon)"}], "GGAs": [{"method": "AM05", "program": "VASP 6.6.1", "values": {"magnetic order": "none", "net spin moment": 0.0}, "minus_measured": {"net spin moment": -2.0}, "volume_above_measured_percent": -6.5, "notes_on_the_results": {"notes": ["Its relaxed structure has space group I4/mmm."]}}, {"method": "BLYP", "program": "our DFT code", "values": {"magnetic order": "ferromagnetic", "net spin moment": 2.0}, "minus_measured": {"net spin moment": 0.0}, "volume_above_measured_percent": 3.1, "vCPU_hours": 0.31, "longest_run": "Our DFT code, BLYP relaxation (8 atoms, 392 k-points, spin-polarised, 10 steps): 41 s on 4 vCPUs (Intel Xeon)"}, {"method": "PBE", "program": "VASP 6.6.1", "values": {"magnetic order": "ferromagnetic", "net spin moment": 2.0}, "minus_measured": {"net spin moment": 0.0}, "volume_above_measured_percent": -0.9}, {"method": "PBE", "program": "our DFT code", "values": {"magnetic order": "ferromagnetic", "net spin moment": 2.0}, "minus_measured": {"net spin moment": 0.0}, "volume_above_measured_percent": -1.0, "vCPU_hours": 0.29, "longest_run": "Our DFT code, PBE relaxation (8 atoms, 392 k-points, spin-polarised, 10 steps): 36 s on 4 vCPUs (Intel Xeon)"}, {"method": "PBEsol", "program": "our DFT code", "values": {"magnetic order": "ferromagnetic", "net spin moment": 2.0}, "minus_measured": {"net spin moment": 0.0}, "volume_above_measured_percent": -5.0, "vCPU_hours": 0.3, "longest_run": "Our DFT code, PBEsol relaxation (8 atoms, 392 k-points, spin-polarised, 9 steps): 30 s on 4 vCPUs (Intel Xeon)"}, {"method": "PBEsol", "program": "VASP 6.6.1", "values": {"magnetic order": "ferromagnetic", "net spin moment": 2.0}, "minus_measured": {"net spin moment": 0.0}, "volume_above_measured_percent": -5.0}, {"method": "revPBE", "program": "our DFT code", "values": {"magnetic order": "ferromagnetic", "net spin moment": 2.0}, "minus_measured": {"net spin moment": 0.0}, "volume_above_measured_percent": 0.8, "vCPU_hours": 0.31, "longest_run": "Our DFT code, revPBE relaxation (8 atoms, 392 k-points, spin-polarised, 11 steps): 48 s on 4 vCPUs (Intel Xeon)"}, {"method": "RPBE", "program": "our DFT code", "values": {"magnetic order": "ferromagnetic", "net spin moment": 2.0}, "minus_measured": {"net spin moment": 0.0}, "volume_above_measured_percent": 1.5, "vCPU_hours": 4.2, "longest_run": "Our DFT code, RPBE relaxation (8 atoms, 392 k-points, spin-polarised, 17 steps): 6.3 min on 16 vCPUs (AMD EPYC)"}], "GGAs with dispersion forces": [{"method": "BEEF-vdW", "program": "VASP 6.6.1", "values": {"magnetic order": "ferromagnetic", "net spin moment": 2.0}, "minus_measured": {"net spin moment": 0.0}, "volume_above_measured_percent": 0.2}, {"method": "optB86b-vdW", "program": "VASP 6.6.1", "values": {"magnetic order": "ferromagnetic", "net spin moment": 2.0}, "minus_measured": {"net spin moment": 0.0}, "volume_above_measured_percent": -3.2}, {"method": "optB88-vdW", "program": "VASP 6.6.1", "values": {"magnetic order": "ferromagnetic", "net spin moment": 2.0}, "minus_measured": {"net spin moment": 0.0}, "volume_above_measured_percent": -1.6}, {"method": "PBE+D3", "program": "our DFT code", "values": {"magnetic order": "ferromagnetic", "net spin moment": 2.0}, "minus_measured": {"net spin moment": 0.0}, "volume_above_measured_percent": -4.3, "vCPU_hours": 0.3, "longest_run": "Our DFT code, PBE+D3 relaxation (8 atoms, 392 k-points, spin-polarised, 11 steps): 33 s on 4 vCPUs (Intel Xeon)"}, {"method": "rev-vdW-DF2", "program": "VASP 6.6.1", "values": {"magnetic order": "ferromagnetic", "net spin moment": 2.0}, "minus_measured": {"net spin moment": 0.0}, "volume_above_measured_percent": -2.9}, {"method": "revPBE+D3", "program": "our DFT code", "values": {"magnetic order": "ferromagnetic", "net spin moment": 2.0}, "minus_measured": {"net spin moment": 0.0}, "volume_above_measured_percent": -5.6, "vCPU_hours": 0.3, "longest_run": "Our DFT code, revPBE+D3 relaxation (8 atoms, 392 k-points, spin-polarised, 11 steps): 38 s on 4 vCPUs (Intel Xeon)"}, {"method": "rVV10", "program": "VASP 6.6.1", "values": {"magnetic order": "ferromagnetic", "net spin moment": 2.0}, "minus_measured": {"net spin moment": 0.0}, "volume_above_measured_percent": 0.3}, {"method": "vdW-DF-cx", "program": "VASP 6.6.1", "values": {"magnetic order": "ferromagnetic", "net spin moment": 2.0}, "minus_measured": {"net spin moment": 0.0}, "volume_above_measured_percent": -4.4}, {"method": "vdW-DF2", "program": "VASP 6.6.1", "values": {"magnetic order": "ferromagnetic", "net spin moment": 2.0}, "minus_measured": {"net spin moment": 0.0}, "volume_above_measured_percent": 5.7}, {"method": "vdW-DF3-opt2", "program": "VASP 6.6.1", "values": {"magnetic order": "ferromagnetic", "net spin moment": 2.0}, "minus_measured": {"net spin moment": 0.0}, "volume_above_measured_percent": -3.2}], "meta-GGAs": [{"method": "LAK", "program": "VASP 6.6.1", "qualified_as": {"net spin moment": "in its own antiferromagnetic order"}, "values": {"magnetic order": "antiferromagnetic", "net spin moment": 0.0}, "minus_measured": {"net spin moment": -2.0}, "volume_above_measured_percent": 3.2}, {"method": "MS2", "program": "VASP 6.6.1", "notes": ["In our tests on magnetic metals, MS2's runs in VASP on one structure settled in states up to 0.17 eV per atom apart."], "values": {"magnetic order": "ferromagnetic", "net spin moment": 2.0}, "minus_measured": {"net spin moment": 0.0}, "volume_above_measured_percent": -3.6}, {"method": "OFR2", "program": "VASP 6.6.1", "values": {"magnetic order": "ferromagnetic", "net spin moment": 2.0}, "minus_measured": {"net spin moment": 0.0}, "volume_above_measured_percent": -4.6}, {"method": "revTPSS", "program": "VASP 6.6.1", "values": {"magnetic order": "ferromagnetic", "net spin moment": 2.0}, "minus_measured": {"net spin moment": 0.0}, "volume_above_measured_percent": -4.8}, {"method": "r²SCAN", "program": "our DFT code", "values": {"magnetic order": "ferromagnetic", "net spin moment": 2.0}, "minus_measured": {"net spin moment": 0.0}, "volume_above_measured_percent": -3.3, "vCPU_hours": 0.84, "longest_run": "Our DFT code, r²SCAN single point (8 atoms, 864 k-points, spin-polarised): 72 s on 4 vCPUs (Intel Xeon)"}, {"method": "r²SCAN", "program": "VASP 6.6.1", "values": {"magnetic order": "ferromagnetic", "net spin moment": 2.0}, "minus_measured": {"net spin moment": 0.0}, "volume_above_measured_percent": -3.4}, {"method": "r²SCAN", "program": "ABINIT 10.8.3", "values": {"magnetic order": "ferromagnetic", "net spin moment": 2.0}, "minus_measured": {"net spin moment": 0.0}, "volume_above_measured_percent": -4.6}, {"method": "r²SCAN+D3", "program": "our DFT code", "values": {"magnetic order": "ferromagnetic", "net spin moment": 2.0}, "minus_measured": {"net spin moment": 0.0}, "volume_above_measured_percent": -4.7, "vCPU_hours": 0.75, "longest_run": "Our DFT code, r²SCAN+D3 single point (8 atoms, 864 k-points, spin-polarised): 39 s on 4 vCPUs (Intel Xeon)"}, {"method": "r²SCAN+D4", "program": "our DFT code", "values": {"magnetic order": "ferromagnetic", "net spin moment": 2.0}, "minus_measured": {"net spin moment": 0.0}, "volume_above_measured_percent": -4.1, "vCPU_hours": 0.87, "longest_run": "Our DFT code, r²SCAN+D4 single point (8 atoms, 864 k-points, spin-polarised): 71 s on 4 vCPUs (Intel Xeon)"}, {"method": "r²SCAN+rVV10", "program": "our DFT code", "values": {"magnetic order": "ferromagnetic", "net spin moment": 2.0}, "minus_measured": {"net spin moment": 0.0}, "volume_above_measured_percent": -4.1, "vCPU_hours": 0.79, "longest_run": "Our DFT code, r²SCAN+rVV10 relaxation (16 atoms, 432 k-points, spin-polarised, 6 steps): 47 s on 16 vCPUs (Intel Xeon)"}], "hybrid functionals": [{"method": "B3LYP", "program": "our DFT code", "notes": ["In a magnetic alloy or element, B3LYP has several states of the d orbitals, and one of lower symmetry may lie below this one. In our tests in HSE06 one did in four of eight such metals, by 0.04 to 0.21 eV per atom. Opposed spins can themselves lower the symmetry and reach such a state, so the difference between the two orders may be off by as much."], "values": {"magnetic order": "ferrimagnetic", "net spin moment": 2.0}, "minus_measured": {"net spin moment": 0.0}, "volume_above_measured_percent": 1.2, "vCPU_hours": 10, "longest_run": "Our DFT code, B3LYP relaxation (8 atoms, 256 k-points, spin-polarised, 7 steps): 15 min on 16 vCPUs (Intel Xeon)"}, {"method": "HSE06", "program": "our DFT code", "qualified_as": {"magnetic order": "its energy against the other sort of order wasn't established"}, "values": {"magnetic order": "ferrimagnetic", "net spin moment": 1.06}, "minus_measured": {"net spin moment": -0.94}, "volume_above_measured_percent": 2.8, "vCPU_hours": 12, "longest_run": "Our DFT code, HSE06 relaxation (8 atoms, 256 k-points, spin-polarised, 5 steps): 18 min on 16 vCPUs (Intel Xeon)"}, {"method": "HSE06+D3", "program": "our DFT code", "qualified_as": {"magnetic order": "its energy against the other sort of order wasn't established"}, "values": {"magnetic order": "ferrimagnetic", "net spin moment": 2.0}, "minus_measured": {"net spin moment": 0.0}, "volume_above_measured_percent": -5.7, "vCPU_hours": 5.4, "longest_run": "Our DFT code, HSE06+D3 relaxation (4 atoms, 8×8×8 k-mesh, spin-polarised, 4 steps): 4.0 min on 16 vCPUs (Intel Xeon)"}, {"method": "HSEsol", "program": "our DFT code", "qualified_as": {"magnetic order": "its energy against the other sort of order wasn't established"}, "values": {"magnetic order": "ferrimagnetic", "net spin moment": 2.0}, "minus_measured": {"net spin moment": 0.0}, "volume_above_measured_percent": -4.6, "vCPU_hours": 11, "longest_run": "Our DFT code, HSEsol relaxation (8 atoms, 256 k-points, spin-polarised, 4 steps): 11 min on 16 vCPUs (Intel Xeon)"}, {"method": "PBE0", "program": "our DFT code", "qualified_as": {"magnetic order": "its energy against the other sort of order wasn't established"}, "values": {"magnetic order": "ferrimagnetic", "net spin moment": 2.0}, "minus_measured": {"net spin moment": 0.0}, "volume_above_measured_percent": -0.8, "vCPU_hours": 14, "longest_run": "Our DFT code, PBE0 relaxation (8 atoms, 256 k-points, spin-polarised, 6 steps): 26 min on 16 vCPUs (Intel Xeon)"}, {"method": "r²SCAN0", "program": "our DFT code", "qualified_as": {"magnetic order": "its energy against the other sort of order wasn't established"}, "values": {"magnetic order": "ferrimagnetic", "net spin moment": 1.13}, "minus_measured": {"net spin moment": -0.87}, "volume_above_measured_percent": 3.7, "vCPU_hours": 19, "longest_run": "Our DFT code, r²SCAN0 relaxation (8 atoms, 256 k-points, spin-polarised, 7 steps): 23 min on 16 vCPUs (Intel Xeon)"}, {"method": "r²SCANh", "program": "our DFT code", "notes": ["In a magnetic alloy or element, r²SCANh has several states of the d orbitals, and one of lower symmetry may lie below this one. In our tests in HSE06 one did in four of eight such metals, by 0.04 to 0.21 eV per atom. Opposed spins can themselves lower the symmetry and reach such a state, so the difference between the two orders may be off by as much."], "values": {"magnetic order": "ferrimagnetic", "net spin moment": 2.0}, "minus_measured": {"net spin moment": 0.0}, "volume_above_measured_percent": -2.9, "vCPU_hours": 7.8, "longest_run": "Our DFT code, r²SCANh relaxation (8 atoms, 256 k-points, spin-polarised, 4 steps): 9.9 min on 16 vCPUs (Intel Xeon)"}]}, "without_a_value": [{"methods": ["PBE+U in our DFT code"], "why": "Our set-up doesn't run it: PBE+U's Hubbard U and elements' energies were fitted to oxides, and don't hold in an alloy."}, {"methods": ["SCAN in VASP"], "why": "Our set-up doesn't run it."}]}